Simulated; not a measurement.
{"formula": "Ni2NbSn", "space_group": "Fm-3m", "property": "Sommerfeld coefficient", "units": {"Sommerfeld coefficient": "mJ/(mol K²)"}, "notes": ["A measured coefficient includes the enhancement of the electrons' mass by phonons and by spin fluctuations.", "The measured volume is a single paper's, mostly at room temperature, and other papers' can differ from it by 1 or 2%.", "A value from a ground state's bands leaves out spin–orbit coupling.", "Where a quantity has two measured values, the differences are from the first that is of the same thing as the calculation.", "The starting structure is a measured one from the Crystallography Open Database, with 4 atoms in the primitive cell.", "A method without structure_from relaxed the crystal itself. Its time sums all of its runs on this crystal, with any search of magnetic orders. A method with structure_from starts from that ground state, whose runs its time leaves out, and so does one with relaxed_again_from, which then relaxes the crystal by its own method. Runs on elements and free atoms, which many crystals share, are mostly left out too. Machines differ, so like runs' times can differ severalfold. K-points are counted before symmetry."], "measured": [{"quantity": "Sommerfeld coefficient", "value": 5.15, "source": "quoted by Sreenivasa Reddy et al., arXiv:1603.01104, 2016"}, {"quantity": "Sommerfeld coefficient", "value": 4, "source": "quoted by Sreenivasa Reddy et al., arXiv:1603.01104, 2016"}], "calculated": {"the local density approximation": [{"method": "LDA's bands alone, averaged over about 0.1 eV", "program": "our DFT code", "values": {"Sommerfeld coefficient": 5.39}, "minus_measured": {"Sommerfeld coefficient": 0.24}, "volume_above_measured_percent": -5.5, "vCPU_hours": 0.089, "longest_run": "Our DFT code, LDA single point (8 atoms, 256 k-points, spin-polarised, light settings): 12 s on 4 vCPUs (Intel Xeon)"}], "GGAs": [{"method": "AM05's bands alone, averaged over about 0.1 eV", "program": "VASP 6.6.1", "values": {"Sommerfeld coefficient": 5.57}, "minus_measured": {"Sommerfeld coefficient": 0.42}, "volume_above_measured_percent": -3.2}, {"method": "BLYP's bands alone, averaged over about 0.1 eV", "program": "our DFT code", "values": {"Sommerfeld coefficient": 5.82}, "minus_measured": {"Sommerfeld coefficient": 0.67}, "volume_above_measured_percent": 5.9, "vCPU_hours": 0.086, "longest_run": "Our DFT code, BLYP single point (8 atoms, 256 k-points, spin-polarised, light settings): 13 s on 4 vCPUs (Intel Xeon)"}, {"method": "PBE's bands alone, averaged over about 0.1 eV", "program": "our DFT code", "values": {"Sommerfeld coefficient": 5.69}, "minus_measured": {"Sommerfeld coefficient": 0.54}, "volume_above_measured_percent": 1.0, "vCPU_hours": 0.084, "longest_run": "Our DFT code, PBE single point (8 atoms, 256 k-points, spin-polarised, light settings): 16 s on 4 vCPUs (Intel Xeon)"}, {"method": "PBEsol's bands alone, averaged over about 0.1 eV", "program": "our DFT code", "values": {"Sommerfeld coefficient": 5.52}, "minus_measured": {"Sommerfeld coefficient": 0.37}, "volume_above_measured_percent": -2.9, "vCPU_hours": 0.087, "longest_run": "Our DFT code, PBEsol relaxation (4 atoms, 15×15×15 k-mesh, 4 steps): 17 s on 4 vCPUs (Intel Xeon)"}, {"method": "revPBE's bands alone, averaged over about 0.1 eV", "program": "our DFT code", "values": {"Sommerfeld coefficient": 5.77}, "minus_measured": {"Sommerfeld coefficient": 0.62}, "volume_above_measured_percent": 2.6, "vCPU_hours": 0.086, "longest_run": "Our DFT code, revPBE single point (8 atoms, 256 k-points, spin-polarised, light settings): 12 s on 4 vCPUs (Intel Xeon)"}, {"method": "RPBE's bands alone, averaged over about 0.1 eV", "program": "our DFT code", "values": {"Sommerfeld coefficient": 5.8}, "minus_measured": {"Sommerfeld coefficient": 0.65}, "volume_above_measured_percent": 3.3, "vCPU_hours": 0.084, "longest_run": "Our DFT code, RPBE single point (8 atoms, 256 k-points, spin-polarised, light settings): 15 s on 4 vCPUs (Intel Xeon)"}], "GGAs with dispersion forces": [{"method": "BEEF-vdW's bands alone, averaged over about 0.1 eV", "program": "VASP 6.6.1", "values": {"Sommerfeld coefficient": 5.79}, "minus_measured": {"Sommerfeld coefficient": 0.64}, "volume_above_measured_percent": 2.2}, {"method": "optB86b-vdW's bands alone, averaged over about 0.1 eV", "program": "VASP 6.6.1", "values": {"Sommerfeld coefficient": 5.57}, "minus_measured": {"Sommerfeld coefficient": 0.42}, "volume_above_measured_percent": -1.0}, {"method": "optB88-vdW's bands alone, averaged over about 0.1 eV", "program": "VASP 6.6.1", "values": {"Sommerfeld coefficient": 5.61}, "minus_measured": {"Sommerfeld coefficient": 0.46}, "volume_above_measured_percent": 0.7}, {"method": "PBE+D3's bands alone, averaged over about 0.1 eV", "program": "our DFT code", "values": {"Sommerfeld coefficient": 5.52}, "minus_measured": {"Sommerfeld coefficient": 0.37}, "volume_above_measured_percent": -2.4, "vCPU_hours": 0.084, "longest_run": "Our DFT code, PBE+D3 relaxation (4 atoms, 15×15×15 k-mesh, 4 steps): 14 s on 4 vCPUs (Intel Xeon)"}, {"method": "rev-vdW-DF2's bands alone, averaged over about 0.1 eV", "program": "VASP 6.6.1", "values": {"Sommerfeld coefficient": 5.58}, "minus_measured": {"Sommerfeld coefficient": 0.43}, "volume_above_measured_percent": -0.8}, {"method": "revPBE+D3's bands alone, averaged over about 0.1 eV", "program": "our DFT code", "values": {"Sommerfeld coefficient": 5.46}, "minus_measured": {"Sommerfeld coefficient": 0.31}, "volume_above_measured_percent": -3.9, "vCPU_hours": 0.073, "longest_run": "Our DFT code, revPBE+D3 relaxation (4 atoms, 16×16×16 k-mesh, 4 steps): 10 s on 4 vCPUs (Intel Xeon)"}, {"method": "rVV10's bands alone, averaged over about 0.1 eV", "program": "VASP 6.6.1", "values": {"Sommerfeld coefficient": 5.76}, "minus_measured": {"Sommerfeld coefficient": 0.61}, "volume_above_measured_percent": 2.9}, {"method": "vdW-DF-cx's bands alone, averaged over about 0.1 eV", "program": "VASP 6.6.1", "values": {"Sommerfeld coefficient": 5.52}, "minus_measured": {"Sommerfeld coefficient": 0.37}, "volume_above_measured_percent": -2.3}, {"method": "vdW-DF2's bands alone, averaged over about 0.1 eV", "program": "VASP 6.6.1", "values": {"Sommerfeld coefficient": 5.92}, "minus_measured": {"Sommerfeld coefficient": 0.77}, "volume_above_measured_percent": 8.8}, {"method": "vdW-DF3-opt2's bands alone, averaged over about 0.1 eV", "program": "VASP 6.6.1", "values": {"Sommerfeld coefficient": 5.57}, "minus_measured": {"Sommerfeld coefficient": 0.42}, "volume_above_measured_percent": -1.0}], "meta-GGAs": [{"method": "LAK's bands alone, averaged over about 0.1 eV", "program": "VASP 6.6.1", "values": {"Sommerfeld coefficient": 4.56}, "minus_measured": {"Sommerfeld coefficient": -0.59}, "volume_above_measured_percent": 3.4}, {"method": "MS2's bands alone, averaged over about 0.1 eV", "program": "VASP 6.6.1", "values": {"Sommerfeld coefficient": 4.64}, "minus_measured": {"Sommerfeld coefficient": -0.51}, "volume_above_measured_percent": -2.5}, {"method": "r²SCAN's bands alone, averaged over about 0.1 eV", "program": "our DFT code", "values": {"Sommerfeld coefficient": 4.82}, "minus_measured": {"Sommerfeld coefficient": -0.33}, "volume_above_measured_percent": -1.5, "vCPU_hours": 0.1, "longest_run": "Our DFT code, r²SCAN relaxation (4 atoms, 15×15×15 k-mesh, 4 steps): 17 s on 4 vCPUs (Intel Xeon)"}, {"method": "r²SCAN's bands alone, averaged over about 0.1 eV", "program": "VASP 6.6.1", "values": {"Sommerfeld coefficient": 4.81}, "minus_measured": {"Sommerfeld coefficient": -0.34}, "volume_above_measured_percent": -1.4}, {"method": "r²SCAN+D3's bands alone, averaged over about 0.1 eV", "program": "our DFT code", "values": {"Sommerfeld coefficient": 4.79}, "minus_measured": {"Sommerfeld coefficient": -0.36}, "volume_above_measured_percent": -2.9, "vCPU_hours": 0.094, "longest_run": "Our DFT code, r²SCAN+D3 single point (8 atoms, 256 k-points, spin-polarised, light settings): 15 s on 4 vCPUs (Intel Xeon)"}, {"method": "r²SCAN+D4's bands alone, averaged over about 0.1 eV", "program": "our DFT code", "values": {"Sommerfeld coefficient": 4.81}, "minus_measured": {"Sommerfeld coefficient": -0.34}, "volume_above_measured_percent": -2.2, "vCPU_hours": 0.083, "longest_run": "Our DFT code, r²SCAN+D4 relaxation (4 atoms, 15×15×15 k-mesh, 4 steps): 11 s on 4 vCPUs (Intel Xeon)"}, {"method": "r²SCAN+rVV10's bands alone, averaged over about 0.1 eV", "program": "our DFT code", "values": {"Sommerfeld coefficient": 4.8}, "minus_measured": {"Sommerfeld coefficient": -0.35}, "volume_above_measured_percent": -2.4, "vCPU_hours": 0.12, "longest_run": "Our DFT code, r²SCAN+rVV10 relaxation (4 atoms, 9×9×9 k-mesh, 5 steps): 10 s on 4 vCPUs (Intel Xeon)"}]}, "without_a_value": [{"methods": ["PBE+U in our DFT code"], "why": "Our set-up doesn't run it: PBE+U's Hubbard U and elements' energies were fitted to oxides, and don't hold in an alloy."}, {"methods": ["SCAN in VASP"], "why": "Our set-up doesn't run it."}, {"methods": ["revTPSS in VASP"], "why": "Our set-up doesn't run it."}, {"methods": ["OFR2 in VASP"], "why": "It gave no result. The electrons did not reach self-consistency."}]}